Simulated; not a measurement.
{"formula": "Ni2ZrSn", "space_group": "Fm-3m", "property": "cell", "units": {"volume": "Å³ per atom", "a": "Å"}, "notes": ["The measured volume is a single paper's, mostly at room temperature, and other papers' can differ from it by 1 or 2%.", "A calculated cell leaves out zero-point and thermal expansion, unless its method names them.", "The starting structure is a measured one from the Crystallography Open Database, with 4 atoms in the primitive cell.", "A method without structure_from relaxed the crystal itself. Its time sums all of its runs on this crystal, with any search of magnetic orders. A method with structure_from starts from that ground state, whose runs its time leaves out, and so does one with relaxed_again_from, which then relaxes the crystal by its own method. Runs on elements and free atoms, which many crystals share, are mostly left out too. Machines differ, so like runs' times can differ severalfold. K-points are counted before symmetry."], "measured": [{"quantity": "volume", "value": 15.45, "conditions": "at an unlisted temperature", "source": "Journal of Magnetism and Magnetic Materials 30, 374, 1983; COD 1539558"}, {"quantity": "a", "value": 6.276, "conditions": "at an unlisted temperature", "source": "Journal of Magnetism and Magnetic Materials 30, 374, 1983; COD 1539558"}], "calculated": {"the local density approximation": [{"method": "LDA", "program": "our DFT code", "values": {"volume": 14.68, "a": 6.17}, "minus_measured": {"volume": -0.77, "a": -0.106}, "volume_above_measured_percent": -5.0, "vCPU_hours": 0.021, "longest_run": "Our DFT code, LDA relaxation (4 atoms, 15×15×15 k-mesh, 3 steps): 4 s on 4 vCPUs (AMD EPYC)"}], "GGAs": [{"method": "AM05", "program": "VASP 6.6.1", "values": {"volume": 15.05, "a": 6.222}, "minus_measured": {"volume": -0.4, "a": -0.054}, "volume_above_measured_percent": -2.6}, {"method": "BLYP", "program": "our DFT code", "values": {"volume": 16.49, "a": 6.414}, "minus_measured": {"volume": 1.04, "a": 0.138}, "volume_above_measured_percent": 6.7, "vCPU_hours": 0.027, "longest_run": "Our DFT code, BLYP relaxation (4 atoms, 15×15×15 k-mesh, 4 steps): 5 s on 4 vCPUs (AMD EPYC)"}, {"method": "PBE", "program": "our DFT code", "values": {"volume": 15.74, "a": 6.315}, "minus_measured": {"volume": 0.29, "a": 0.039}, "volume_above_measured_percent": 1.9, "vCPU_hours": 0.026, "longest_run": "Our DFT code, PBE relaxation (4 atoms, 15×15×15 k-mesh, 4 steps): 5 s on 4 vCPUs (AMD EPYC)"}, {"method": "PBEsol", "program": "our DFT code", "values": {"volume": 15.1, "a": 6.228}, "minus_measured": {"volume": -0.35, "a": -0.048}, "volume_above_measured_percent": -2.3, "vCPU_hours": 0.026, "longest_run": "Our DFT code, PBEsol relaxation (4 atoms, 15×15×15 k-mesh, 4 steps): 5 s on 4 vCPUs (AMD EPYC)"}, {"method": "revPBE", "program": "our DFT code", "values": {"volume": 16.01, "a": 6.351}, "minus_measured": {"volume": 0.56, "a": 0.075}, "volume_above_measured_percent": 3.6, "vCPU_hours": 0.027, "longest_run": "Our DFT code, revPBE relaxation (4 atoms, 15×15×15 k-mesh, 4 steps): 5 s on 4 vCPUs (AMD EPYC)"}, {"method": "RPBE", "program": "our DFT code", "values": {"volume": 16.12, "a": 6.365}, "minus_measured": {"volume": 0.67, "a": 0.089}, "volume_above_measured_percent": 4.3, "vCPU_hours": 0.024, "longest_run": "Our DFT code, RPBE relaxation (4 atoms, 15×15×15 k-mesh, 4 steps): 5 s on 4 vCPUs (AMD EPYC)"}], "GGAs with dispersion forces": [{"method": "BEEF-vdW", "program": "VASP 6.6.1", "values": {"volume": 15.92, "a": 6.338}, "minus_measured": {"volume": 0.47, "a": 0.062}, "volume_above_measured_percent": 3.0}, {"method": "optB86b-vdW", "program": "VASP 6.6.1", "values": {"volume": 15.4, "a": 6.269}, "minus_measured": {"volume": -0.05, "a": -0.007}, "volume_above_measured_percent": -0.4}, {"method": "optB88-vdW", "program": "VASP 6.6.1", "values": {"volume": 15.68, "a": 6.307}, "minus_measured": {"volume": 0.23, "a": 0.031}, "volume_above_measured_percent": 1.5}, {"method": "PBE+D3", "program": "our DFT code", "values": {"volume": 15.2, "a": 6.242}, "minus_measured": {"volume": -0.25, "a": -0.034}, "volume_above_measured_percent": -1.6, "vCPU_hours": 0.026, "longest_run": "Our DFT code, PBE+D3 relaxation (4 atoms, 15×15×15 k-mesh, 4 steps): 5 s on 4 vCPUs (AMD EPYC)"}, {"method": "rev-vdW-DF2", "program": "VASP 6.6.1", "values": {"volume": 15.46, "a": 6.277}, "minus_measured": {"volume": 0.01, "a": 0.001}, "volume_above_measured_percent": 0.0}, {"method": "revPBE+D3", "program": "our DFT code", "values": {"volume": 14.98, "a": 6.211}, "minus_measured": {"volume": -0.47, "a": -0.065}, "volume_above_measured_percent": -3.1, "vCPU_hours": 0.028, "longest_run": "Our DFT code, revPBE+D3 relaxation (4 atoms, 15×15×15 k-mesh, 4 steps): 6 s on 4 vCPUs (AMD EPYC)"}, {"method": "rVV10", "program": "VASP 6.6.1", "values": {"volume": 16.01, "a": 6.351}, "minus_measured": {"volume": 0.56, "a": 0.075}, "volume_above_measured_percent": 3.6}, {"method": "vdW-DF-cx", "program": "VASP 6.6.1", "values": {"volume": 15.19, "a": 6.241}, "minus_measured": {"volume": -0.26, "a": -0.035}, "volume_above_measured_percent": -1.7}, {"method": "vdW-DF2", "program": "VASP 6.6.1", "values": {"volume": 16.94, "a": 6.471}, "minus_measured": {"volume": 1.49, "a": 0.195}, "volume_above_measured_percent": 9.6}, {"method": "vdW-DF3-opt2", "program": "VASP 6.6.1", "values": {"volume": 15.4, "a": 6.269}, "minus_measured": {"volume": -0.05, "a": -0.007}, "volume_above_measured_percent": -0.3}], "meta-GGAs": [{"method": "LAK", "program": "VASP 6.6.1", "values": {"volume": 16.07, "a": 6.359}, "minus_measured": {"volume": 0.62, "a": 0.083}, "volume_above_measured_percent": 4.0}, {"method": "MS2", "program": "VASP 6.6.1", "caution": "Some of these results are doubtful; see the notes after them.", "values": {"volume": 15.38, "a": 6.266}, "minus_measured": {"volume": -0.07, "a": -0.01}, "volume_above_measured_percent": -0.5, "notes_on_the_results": {"notes": ["No lower state came from starting with parallel or opposed spins. But a rougher run with a net moment of 1 μB held in the primitive cell lay 25 meV per atom lower, so a state with moments probably lies lower."]}}, {"method": "OFR2", "program": "VASP 6.6.1", "values": {"volume": 15.25, "a": 6.249}, "minus_measured": {"volume": -0.2, "a": -0.027}, "volume_above_measured_percent": -1.3}, {"method": "r²SCAN", "program": "our DFT code", "values": {"volume": 15.36, "a": 6.264}, "minus_measured": {"volume": -0.09, "a": -0.012}, "volume_above_measured_percent": -0.6, "vCPU_hours": 0.034, "longest_run": "Our DFT code, r²SCAN relaxation (4 atoms, 15×15×15 k-mesh, 4 steps): 7 s on 4 vCPUs (AMD EPYC)"}, {"method": "r²SCAN", "program": "VASP 6.6.1", "values": {"volume": 15.36, "a": 6.264}, "minus_measured": {"volume": -0.09, "a": -0.012}, "volume_above_measured_percent": -0.6}, {"method": "r²SCAN+D3", "program": "our DFT code", "values": {"volume": 15.13, "a": 6.232}, "minus_measured": {"volume": -0.32, "a": -0.044}, "volume_above_measured_percent": -2.1, "vCPU_hours": 0.03, "longest_run": "Our DFT code, r²SCAN+D3 relaxation (4 atoms, 15×15×15 k-mesh, 4 steps): 7 s on 4 vCPUs (AMD EPYC)"}, {"method": "r²SCAN+D4", "program": "our DFT code", "values": {"volume": 15.25, "a": 6.249}, "minus_measured": {"volume": -0.2, "a": -0.027}, "volume_above_measured_percent": -1.3, "vCPU_hours": 0.03, "longest_run": "Our DFT code, r²SCAN+D4 relaxation (4 atoms, 15×15×15 k-mesh, 4 steps): 7 s on 4 vCPUs (AMD EPYC)"}, {"method": "r²SCAN+rVV10", "program": "our DFT code", "values": {"volume": 15.21, "a": 6.243}, "minus_measured": {"volume": -0.24, "a": -0.033}, "volume_above_measured_percent": -1.6, "vCPU_hours": 0.062, "longest_run": "Our DFT code, r²SCAN+rVV10 relaxation (4 atoms, 15×15×15 k-mesh, 4 steps): 8 s on 16 vCPUs (AMD EPYC)"}], "hybrid functionals": [{"method": "B3LYP", "program": "our DFT code", "values": {"volume": 15.91, "a": 6.337}, "minus_measured": {"volume": 0.46, "a": 0.061}, "volume_above_measured_percent": 2.9, "vCPU_hours": 1.6, "longest_run": "Our DFT code, B3LYP relaxation (4 atoms, 7×7×7 k-mesh, 5 steps): 2.1 min on 16 vCPUs (Intel Xeon)"}, {"method": "HSE06", "program": "our DFT code", "values": {"volume": 15.29, "a": 6.254}, "minus_measured": {"volume": -0.16, "a": -0.022}, "volume_above_measured_percent": -1.0, "vCPU_hours": 1.2, "longest_run": "Our DFT code, HSE06 relaxation (4 atoms, 7×7×7 k-mesh, 4 steps): 95 s on 16 vCPUs (AMD EPYC)"}, {"method": "HSE06+D3", "program": "our DFT code", "values": {"volume": 14.6, "a": 6.159}, "minus_measured": {"volume": -0.85, "a": -0.117}, "volume_above_measured_percent": -5.5, "vCPU_hours": 1.4, "longest_run": "Our DFT code, HSE06+D3 single point (4 atoms, 7×7×7 k-mesh, spin-polarised): 1.8 min on 16 vCPUs (AMD EPYC)"}, {"method": "HSEsol", "program": "our DFT code", "values": {"volume": 14.88, "a": 6.198}, "minus_measured": {"volume": -0.57, "a": -0.078}, "volume_above_measured_percent": -3.7, "vCPU_hours": 1.1, "longest_run": "Our DFT code, HSEsol single point (4 atoms, 7×7×7 k-mesh, spin-polarised): 82 s on 16 vCPUs (AMD EPYC)"}, {"method": "PBE0", "program": "our DFT code", "values": {"volume": 15.28, "a": 6.253}, "minus_measured": {"volume": -0.17, "a": -0.023}, "volume_above_measured_percent": -1.1, "vCPU_hours": 1.5, "longest_run": "Our DFT code, PBE0 single point (4 atoms, 7×7×7 k-mesh, spin-polarised): 2.1 min on 16 vCPUs (Intel Xeon)"}, {"method": "r²SCAN0", "program": "our DFT code", "values": {"volume": 15.09, "a": 6.227}, "minus_measured": {"volume": -0.36, "a": -0.049}, "volume_above_measured_percent": -2.3, "vCPU_hours": 1.8, "longest_run": "Our DFT code, r²SCAN0 relaxation (4 atoms, 7×7×7 k-mesh, 6 steps): 3.2 min on 16 vCPUs (AMD EPYC)"}, {"method": "r²SCANh", "program": "our DFT code", "values": {"volume": 15.25, "a": 6.248}, "minus_measured": {"volume": -0.2, "a": -0.028}, "volume_above_measured_percent": -1.3, "vCPU_hours": 1.1, "longest_run": "Our DFT code, r²SCANh relaxation (4 atoms, 7×7×7 k-mesh, 4 steps): 1.7 min on 16 vCPUs (AMD EPYC)"}]}, "without_a_value": [{"methods": ["PBE+U in our DFT code"], "why": "Our set-up doesn't run it: PBE+U's Hubbard U and elements' energies were fitted to oxides, and don't hold in an alloy."}, {"methods": ["SCAN in VASP"], "why": "Our set-up doesn't run it."}, {"methods": ["revTPSS in VASP"], "why": "Our set-up doesn't run it."}]}